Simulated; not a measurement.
{"formula": "HoPO4", "space_group": "I4_1/amd", "property": "thermal expansion", "units": {"mean linear thermal expansion": "10⁻⁶/K"}, "notes": ["The starting structure is a measured one from the Crystallography Open Database, with 12 atoms in the primitive cell.", "Our PAW files hold the 4f electrons of Ho in the core, as those of a trivalent ion, so its 4f moments and levels are left out unless a method treats that shell by name.", "A method without structure_from relaxed the crystal itself. Its time sums all of its runs on this crystal, with any search of magnetic orders. A method with structure_from starts from that ground state, whose runs its time leaves out, and so does one with relaxed_again_from, which then relaxes the crystal by its own method. Runs on elements and free atoms, which many crystals share, are mostly left out too. Machines differ, so like runs' times can differ severalfold. K-points are counted before symmetry."], "measured": [{"quantity": "mean linear thermal expansion", "value": 6.2, "conditions": "a mean over that range, from 293 to 1,273 K, on a sintered polycrystal", "source": "Hikichi et al., Phosphorus Research Bulletin, 1998"}], "calculated": {"learned potentials": [{"method": "PET-OMat, quasi-harmonic to first order, on a structure that the potential relaxed and DFT didn't", "program": "the learned potential PET-OMat", "relaxed_again_from": "r²SCAN", "calculation": "quasi-harmonic phonons in a learned potential", "qualified_as": {"mean linear thermal expansion": "a mean over directions"}, "notes": ["This first-order formula was chosen here over the full quasi-harmonic one because it matched measured expansions better, and this crystal may have been among those compared."], "values": {"mean linear thermal expansion": 5.76}, "minus_measured": {"mean linear thermal expansion": -0.44}, "vCPU_hours": 0.094, "longest_run": "The learned potential PET-OMat, relaxation, and quasi-harmonic phonons in supercells (12-atom unit cell): 71 s on 4 vCPUs (AMD EPYC)", "notes_on_the_results": {"notes": ["The axes are those of its cell in I4_1/amd, with a = 6.93 and c = 6.04 Å. The values along them are very unsure: the length of our pulls alone can part two equivalent directions by 10 × 10⁻⁶/K, as it did when hcp Zr was treated as orthorhombic. It leaves out electrons, spins, defects, melting and other changes of phase, and any anharmonicity beyond the modes' shift with strain."]}}], "GGAs": [{"method": "PBEsol, quasi-harmonic to first order, on the crystal relaxed again in that", "program": "The DFT code; the learned potential PET-OMat", "relaxed_again_from": "r²SCAN", "calculation": "quasi-harmonic phonons", "qualified_as": {"mean linear thermal expansion": "a mean over directions"}, "notes": ["Learned potentials only chose its wavevectors and screened its stability.", "This first-order formula was chosen here over the full quasi-harmonic one because it matched measured expansions better, and this crystal may have been among those compared."], "values": {"mean linear thermal expansion": 5.39}, "minus_measured": {"mean linear thermal expansion": -0.81}, "vCPU_hours": 2.1, "longest_run": "PBEsol single point (48 atoms, 16 k-points): 72 s on 4 vCPUs (Intel Xeon)"}], "meta-GGAs": [{"method": "r²SCAN, quasi-harmonic to first order", "program": "The DFT code; the learned potential PET-OMat", "structure_from": "r²SCAN", "calculation": "quasi-harmonic phonons", "qualified_as": {"mean linear thermal expansion": "a mean over directions"}, "notes": ["Learned potentials only chose its wavevectors and screened its stability.", "This first-order formula was chosen here over the full quasi-harmonic one because it matched measured expansions better, and this crystal may have been among those compared."], "values": {"mean linear thermal expansion": 5.21}, "minus_measured": {"mean linear thermal expansion": -0.99}, "vCPU_hours": 3.1, "longest_run": "r²SCAN single point (24 atoms, 36 k-points): 46 s on 4 vCPUs (Intel Xeon)"}]}, "without_a_value": [{"methods": ["quasi-harmonic phonons in a learned potential (potential: PET-MAD), on r²SCAN"]}, {"methods": ["quasi-harmonic phonons in a learned potential (potential: PET-OMAD), on r²SCAN"]}]}